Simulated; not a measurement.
{"formula": "MnB2", "space_group": "P6/mmm", "property": "magnetic order and moments", "units": {"spin moment of Mn": "μB"}, "notes": ["A real order can be non-collinear, or repeat over a longer distance than any of the few arrangements that are calculated.", "An ordered moment that is measured by neutrons includes the orbital part, and in an antiferromagnet is lowered by zero-point fluctuations of the spins, while a calculated one is the spin within a sphere.", "An atom's calculated moment is the spin within a sphere whose radius is about 0.4 of its shortest bond. That isn't what is measured: in an ionic crystal it leaves out part of the ion's spin, a tenth in one test. So no difference from a measured moment is worked out.", "A calculated order is given here only by its sort, so an antiferromagnetic one may have another pattern than the measured one.", "The measured volume is a single paper's, mostly at room temperature, and other papers' can differ from it by 1 or 2%.", "A ground state's magnetic order is among collinear orders.", "A ground state's spin moment of Mn is of the spin within an atomic sphere.", "A hybrid's magnetic order is among a few collinear orders from r²SCAN's search.", "The starting structure is a measured one from the Crystallography Open Database, with 3 atoms in the primitive cell.", "Each ground state has the lowest of a few collinear magnetic orders, which needn't be the real crystal's.", "A method without structure_from relaxed the crystal itself. Its time sums all of its runs on this crystal, with any search of magnetic orders. A method with structure_from starts from that ground state, whose runs its time leaves out, and so does one with relaxed_again_from, which then relaxes the crystal by its own method. Runs on elements and free atoms, which many crystals share, are mostly left out too. Machines differ, so like runs' times can differ severalfold. K-points are counted before symmetry."], "measured": [{"quantity": "magnetic order", "value": "antiferromagnetic", "conditions": "slightly canted, with weak ferromagnetism, by neutron diffraction and NMR", "source": "quoted by Ge et al., arXiv:2310.11669, 2023"}, {"quantity": "ordered moment of Mn", "value": 2.6, "conditions": "by neutron diffraction", "source": "Legrand and Neov, Solid State Communications, 1972"}], "calculated": {"the local density approximation": [{"method": "LDA", "program": "our DFT code", "values": {"magnetic order": "antiferromagnetic", "spin moment of Mn": 1.86}, "volume_above_measured_percent": -9.5, "vCPU_hours": 0.18, "longest_run": "Our DFT code, LDA relaxation (3 atoms, 13×13×13 k-mesh, spin-polarised, 5 steps): 18 s on 4 vCPUs (Intel Xeon)"}], "GGAs": [{"method": "AM05", "program": "VASP 6.6.1", "values": {"magnetic order": "antiferromagnetic", "spin moment of Mn": 2.02}, "volume_above_measured_percent": -7.1}, {"method": "BLYP", "program": "our DFT code", "values": {"magnetic order": "antiferromagnetic", "spin moment of Mn": 2.36}, "volume_above_measured_percent": 0.8, "vCPU_hours": 0.4, "longest_run": "Our DFT code, BLYP relaxation (6 atoms, 882 k-points, spin-polarised, 5 steps): 30 s on 4 vCPUs (Intel Xeon)"}, {"method": "PBE", "program": "VASP 6.6.1", "values": {"magnetic order": "antiferromagnetic", "spin moment of Mn": 2.22}, "volume_above_measured_percent": -3.4}, {"method": "PBE", "program": "our DFT code", "values": {"magnetic order": "antiferromagnetic", "spin moment of Mn": 2.22}, "volume_above_measured_percent": -3.5, "vCPU_hours": 0.28, "longest_run": "Our DFT code, PBE relaxation (6 atoms, 1,029 k-points, spin-polarised, 8 steps): 26 s on 16 vCPUs (AMD EPYC)"}, {"method": "PBEsol", "program": "our DFT code", "values": {"magnetic order": "antiferromagnetic", "spin moment of Mn": 2.06}, "volume_above_measured_percent": -6.5, "vCPU_hours": 0.26, "longest_run": "Our DFT code, PBEsol single point with band energies (6 atoms, 2,601 k-points, bands at 372 k-points, spin-polarised): 26 s on 4 vCPUs (Intel Xeon)"}, {"method": "PBEsol", "program": "VASP 6.6.1", "values": {"magnetic order": "antiferromagnetic", "spin moment of Mn": 2.06}, "volume_above_measured_percent": -6.5}, {"method": "revPBE", "program": "our DFT code", "values": {"magnetic order": "antiferromagnetic", "spin moment of Mn": 2.33}, "volume_above_measured_percent": -1.6, "vCPU_hours": 0.27, "longest_run": "Our DFT code, revPBE relaxation (6 atoms, 800 k-points, spin-polarised, 7 steps): 25 s on 4 vCPUs (AMD EPYC)"}, {"method": "RPBE", "program": "our DFT code", "values": {"magnetic order": "antiferromagnetic", "spin moment of Mn": 2.37}, "volume_above_measured_percent": -0.9, "vCPU_hours": 0.34, "longest_run": "Our DFT code, RPBE relaxation (6 atoms, 1,008 k-points, spin-polarised, 5 steps): 32 s on 4 vCPUs (Intel Xeon)"}], "GGAs with dispersion forces": [{"method": "BEEF-vdW", "program": "VASP 6.6.1", "values": {"magnetic order": "antiferromagnetic", "spin moment of Mn": 2.38}, "volume_above_measured_percent": -2.4}, {"method": "optB86b-vdW", "program": "VASP 6.6.1", "values": {"magnetic order": "antiferromagnetic", "spin moment of Mn": 2.2}, "volume_above_measured_percent": -4.0}, {"method": "optB88-vdW", "program": "VASP 6.6.1", "values": {"magnetic order": "antiferromagnetic", "spin moment of Mn": 2.26}, "volume_above_measured_percent": -2.5}, {"method": "PBE+D3", "program": "our DFT code", "values": {"magnetic order": "antiferromagnetic", "spin moment of Mn": 2.13}, "volume_above_measured_percent": -6.1, "vCPU_hours": 0.24, "longest_run": "Our DFT code, PBE+D3 relaxation (6 atoms, 1,215 k-points, spin-polarised, 7 steps): 19 s on 16 vCPUs (AMD EPYC)"}, {"method": "rev-vdW-DF2", "program": "VASP 6.6.1", "values": {"magnetic order": "antiferromagnetic", "spin moment of Mn": 2.18}, "volume_above_measured_percent": -4.2}, {"method": "revPBE+D3", "program": "our DFT code", "values": {"magnetic order": "antiferromagnetic", "spin moment of Mn": 2.13}, "volume_above_measured_percent": -6.9, "vCPU_hours": 0.33, "longest_run": "Our DFT code, revPBE+D3 single point with band energies (6 atoms, 2,601 k-points, bands at 372 k-points, spin-polarised): 30 s on 4 vCPUs (Intel Xeon)"}, {"method": "rVV10", "program": "VASP 6.6.1", "values": {"magnetic order": "antiferromagnetic", "spin moment of Mn": 2.11}, "volume_above_measured_percent": -3.2}, {"method": "vdW-DF-cx", "program": "VASP 6.6.1", "values": {"magnetic order": "antiferromagnetic", "spin moment of Mn": 2.17}, "volume_above_measured_percent": -4.7}, {"method": "vdW-DF2", "program": "VASP 6.6.1", "values": {"magnetic order": "antiferromagnetic", "spin moment of Mn": 2.32}, "volume_above_measured_percent": 1.4}, {"method": "vdW-DF3-opt2", "program": "VASP 6.6.1", "values": {"magnetic order": "antiferromagnetic", "spin moment of Mn": 2.15}, "volume_above_measured_percent": -4.7}], "meta-GGAs": [{"method": "LAK", "program": "VASP 6.6.1", "values": {"magnetic order": "antiferromagnetic", "spin moment of Mn": 3.22}, "volume_above_measured_percent": 3.7}, {"method": "MS2", "program": "VASP 6.6.1", "notes": ["In our tests on magnetic metals, MS2's runs in VASP on one structure settled in states up to 0.17 eV per atom apart."], "values": {"magnetic order": "antiferromagnetic", "spin moment of Mn": 2.6}, "volume_above_measured_percent": -2.8}, {"method": "r²SCAN", "program": "our DFT code", "notes": ["In our tests r²SCAN made most magnetic metals' net moments too large, a few by over half. A weak moment can be several times too large, and even a large one may not be real."], "values": {"magnetic order": "antiferromagnetic", "spin moment of Mn": 2.9}, "volume_above_measured_percent": -0.7, "vCPU_hours": 0.72, "longest_run": "Our DFT code, r²SCAN relaxation (6 atoms, 882 k-points, spin-polarised, 6 steps): 53 s on 4 vCPUs (Intel Xeon)"}, {"method": "r²SCAN", "program": "VASP 6.6.1", "notes": ["In our tests r²SCAN made most magnetic metals' net moments too large, a few by over half. A weak moment can be several times too large, and even a large one may not be real."], "values": {"magnetic order": "antiferromagnetic", "spin moment of Mn": 2.92}, "volume_above_measured_percent": -0.5}, {"method": "r²SCAN", "program": "ABINIT 10.8.3", "notes": ["In our tests r²SCAN made most magnetic metals' net moments too large, a few by over half. A weak moment can be several times too large, and even a large one may not be real."], "values": {"magnetic order": "antiferromagnetic", "spin moment of Mn": 2.92}, "volume_above_measured_percent": -0.3}, {"method": "r²SCAN+D3", "program": "our DFT code", "notes": ["In our tests, without D3, r²SCAN made most magnetic metals' net moments too large, a few by over half. A weak moment can be several times too large, and even a large one may not be real."], "values": {"magnetic order": "antiferromagnetic", "spin moment of Mn": 2.85}, "volume_above_measured_percent": -2.1, "vCPU_hours": 0.84, "longest_run": "Our DFT code, r²SCAN+D3 relaxation (3 atoms, 1,911 k-points, spin-polarised, 16 steps): 1.7 min on 4 vCPUs (Intel Xeon)"}, {"method": "r²SCAN+D4", "program": "our DFT code", "notes": ["In our tests, without D4, r²SCAN made most magnetic metals' net moments too large, a few by over half. A weak moment can be several times too large, and even a large one may not be real."], "values": {"magnetic order": "antiferromagnetic", "spin moment of Mn": 2.85}, "volume_above_measured_percent": -2.0, "vCPU_hours": 0.81, "longest_run": "Our DFT code, r²SCAN+D4 relaxation (3 atoms, 1,911 k-points, spin-polarised, 14 steps): 87 s on 4 vCPUs (Intel Xeon)"}, {"method": "r²SCAN+rVV10", "program": "our DFT code", "notes": ["In our tests, without rVV10, r²SCAN made most magnetic metals' net moments too large, a few by over half. A weak moment can be several times too large, and even a large one may not be real."], "values": {"magnetic order": "antiferromagnetic", "spin moment of Mn": 2.88}, "volume_above_measured_percent": -1.3, "vCPU_hours": 0.69, "longest_run": "Our DFT code, r²SCAN+rVV10 relaxation (3 atoms, 1,911 k-points, spin-polarised, 12 steps): 95 s on 4 vCPUs (Intel Xeon)"}, {"method": "SCAN", "program": "VASP 6.6.1", "values": {"magnetic order": "antiferromagnetic", "spin moment of Mn": 2.88}, "volume_above_measured_percent": -1.4}], "hybrid functionals": [{"method": "B3LYP", "program": "our DFT code", "notes": ["In a magnetic alloy or element, B3LYP has several states of the d orbitals, and one of lower symmetry may lie below this one. In our tests in HSE06 one did in four of eight such metals, by 0.04 to 0.21 eV per atom. Opposed spins can themselves lower the symmetry and reach such a state, so the difference between the two orders may be off by as much."], "values": {"magnetic order": "antiferromagnetic", "spin moment of Mn": 3.44}, "volume_above_measured_percent": 6.3, "vCPU_hours": 4.4, "longest_run": "Our DFT code, B3LYP relaxation (6 atoms, 605 k-points, spin-polarised, 7 steps): 6.0 min on 16 vCPUs (Intel Xeon)"}, {"method": "HSE06", "program": "our DFT code", "notes": ["In a magnetic alloy or element, HSE06 has several states of the d orbitals, and one of lower symmetry may lie below this one. In our tests in HSE06 one did in four of eight such metals, by 0.04 to 0.21 eV per atom. Opposed spins can themselves lower the symmetry and reach such a state, so the difference between the two orders may be off by as much."], "values": {"magnetic order": "antiferromagnetic", "spin moment of Mn": 3.53}, "volume_above_measured_percent": 4.5, "vCPU_hours": 5.1, "longest_run": "Our DFT code, HSE06 relaxation (3 atoms, 1,210 k-points, spin-polarised, 9 steps): 7.4 min on 16 vCPUs (AMD EPYC)"}, {"method": "HSE06+D3", "program": "our DFT code", "notes": ["In a magnetic alloy or element, HSE06+D3 has several states of the d orbitals, and one of lower symmetry may lie below this one. In our tests in HSE06 one did in four of eight such metals, by 0.04 to 0.21 eV per atom. Opposed spins can themselves lower the symmetry and reach such a state, so the difference between the two orders may be off by as much."], "values": {"magnetic order": "antiferromagnetic", "spin moment of Mn": 3.42}, "volume_above_measured_percent": 0.7, "vCPU_hours": 6.2, "longest_run": "Our DFT code, HSE06+D3 relaxation (3 atoms, 1,210 k-points, spin-polarised, 11 steps): 12 min on 16 vCPUs (AMD EPYC)"}, {"method": "HSEsol", "program": "our DFT code", "notes": ["In a magnetic alloy or element, HSEsol has several states of the d orbitals, and one of lower symmetry may lie below this one. In our tests in HSE06 one did in four of eight such metals, by 0.04 to 0.21 eV per atom. Opposed spins can themselves lower the symmetry and reach such a state, so the difference between the two orders may be off by as much."], "values": {"magnetic order": "antiferromagnetic", "spin moment of Mn": 3.4}, "volume_above_measured_percent": 1.3, "vCPU_hours": 5.9, "longest_run": "Our DFT code, HSEsol relaxation (3 atoms, 1,210 k-points, spin-polarised, 8 steps): 8.2 min on 16 vCPUs (AMD EPYC)"}, {"method": "PBE0", "program": "our DFT code", "notes": ["In a magnetic alloy or element, PBE0 has several states of the d orbitals, and one of lower symmetry may lie below this one. In our tests in HSE06 one did in four of eight such metals, by 0.04 to 0.21 eV per atom. Opposed spins can themselves lower the symmetry and reach such a state, so the difference between the two orders may be off by as much."], "values": {"magnetic order": "antiferromagnetic", "spin moment of Mn": 3.52}, "volume_above_measured_percent": 4.2, "vCPU_hours": 3.9, "longest_run": "Our DFT code, PBE0 relaxation (3 atoms, 1,210 k-points, spin-polarised, 8 steps): 4.8 min on 16 vCPUs (AMD EPYC)"}, {"method": "r²SCAN0", "program": "our DFT code", "notes": ["In a magnetic alloy or element, r²SCAN0 has several states of the d orbitals, and one of lower symmetry may lie below this one. In our tests in HSE06 one did in four of eight such metals, by 0.04 to 0.21 eV per atom. Opposed spins can themselves lower the symmetry and reach such a state, so the difference between the two orders may be off by as much."], "values": {"magnetic order": "antiferromagnetic", "spin moment of Mn": 3.75}, "volume_above_measured_percent": 6.7, "vCPU_hours": 5.3, "longest_run": "Our DFT code, r²SCAN0 relaxation (3 atoms, 1,210 k-points, spin-polarised, 9 steps): 7.1 min on 16 vCPUs (AMD EPYC)"}, {"method": "r²SCANh", "program": "our DFT code", "notes": ["In a magnetic alloy or element, r²SCANh has several states of the d orbitals, and one of lower symmetry may lie below this one. In our tests in HSE06 one did in four of eight such metals, by 0.04 to 0.21 eV per atom. Opposed spins can themselves lower the symmetry and reach such a state, so the difference between the two orders may be off by as much."], "values": {"magnetic order": "antiferromagnetic", "spin moment of Mn": 3.36}, "volume_above_measured_percent": 2.8, "vCPU_hours": 5.0, "longest_run": "Our DFT code, r²SCANh relaxation (6 atoms, 605 k-points, spin-polarised, 5 steps): 7.5 min on 16 vCPUs (Intel Xeon)"}]}, "without_a_value": [{"methods": ["PBE+U in our DFT code"], "why": "Our set-up doesn't run it: PBE+U's Hubbard U and elements' energies were fitted to oxides, and don't hold in an alloy."}, {"methods": ["revTPSS in VASP"], "why": "It gave no result. The electrons settled in another state when the bands were calculated."}, {"methods": ["r²SCAN-L in VASP"], "why": "Our set-up doesn't run it."}, {"methods": ["OFR2 in VASP"], "why": "Our set-up doesn't run it."}]}